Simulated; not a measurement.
{"formula": "Tc", "space_group": "P6_3/mmc", "property": "thermal expansion", "units": {"linear thermal expansion": "10⁻⁶/K"}, "notes": ["The starting structure is a measured one from the Crystallography Open Database, with 2 atoms in the primitive cell.", "A method without structure_from relaxed the crystal itself. Its time sums all of its runs on this crystal, with any search of magnetic orders. A method with structure_from starts from that ground state, whose runs its time leaves out, and so does one with relaxed_again_from, which then relaxes the crystal by its own method. Runs on elements and free atoms, which many crystals share, are mostly left out too. Machines differ, so like runs' times can differ severalfold. K-points are counted before symmetry."], "notes_on_several_methods": [{"methods": "all", "note": "This first-order formula was chosen here over the full quasi-harmonic one because it matched measured expansions better, and this crystal may have been among those compared."}], "measured": [{"quantity": "linear thermal expansion", "value": 8.18, "conditions": "at 293 K", "source": "quoted by Wikipedia"}], "calculated": {"learned potentials": [{"method": "PET-MAD, quasi-harmonic to first order, on a structure that the potential relaxed and DFT didn't, at 300 K", "program": "the learned potential PET-MAD", "relaxed_again_from": "r²SCAN", "calculation": "quasi-harmonic phonons in a learned potential", "qualified_as": {"linear thermal expansion": "a mean over directions"}, "notes": ["The axes are those of its cell in P6_3/mmc, with a = 2.75 and c = 4.37 Å. The values along them are very unsure: the length of our pulls alone can part two equivalent directions by 10 × 10⁻⁶/K, as it did when hcp Zr was treated as orthorhombic. It leaves out electrons, spins, defects, melting and other changes of phase, and any anharmonicity beyond the modes' shift with strain."], "values": {"linear thermal expansion": 21.4}, "minus_measured": {"linear thermal expansion": 13.2}, "vCPU_hours": 0.048, "longest_run": "The learned potential PET-MAD, relaxation, and quasi-harmonic phonons in supercells (2-atom unit cell): 35 s on 4 vCPUs (AMD EPYC)"}, {"method": "PET-OMAD, quasi-harmonic to first order, on a structure that the potential relaxed and DFT didn't, at 300 K", "program": "the learned potential PET-OMAD", "relaxed_again_from": "r²SCAN", "calculation": "quasi-harmonic phonons in a learned potential", "qualified_as": {"linear thermal expansion": "a mean over directions"}, "values": {"linear thermal expansion": 9.43}, "minus_measured": {"linear thermal expansion": 1.25}, "vCPU_hours": 0.037, "longest_run": "The learned potential PET-OMAD, relaxation, and quasi-harmonic phonons in supercells (2-atom unit cell): 26 s on 4 vCPUs (AMD EPYC)", "notes_on_the_results": {"notes": ["The axes are those of its cell in P6_3/mmc, with a = 2.72 and c = 4.36 Å. The values along them are very unsure: the length of our pulls alone can part two equivalent directions by 10 × 10⁻⁶/K, as it did when hcp Zr was treated as orthorhombic."]}}, {"method": "PET-OMat, quasi-harmonic to first order, on a structure that the potential relaxed and DFT didn't, at 300 K", "program": "the learned potential PET-OMat", "relaxed_again_from": "r²SCAN", "calculation": "quasi-harmonic phonons in a learned potential", "qualified_as": {"linear thermal expansion": "a mean over directions"}, "notes": ["The axes are those of its cell in P6_3/mmc, with a = 2.75 and c = 4.40 Å. The values along them are very unsure: the length of our pulls alone can part two equivalent directions by 10 × 10⁻⁶/K, as it did when hcp Zr was treated as orthorhombic. It leaves out electrons, spins, defects, melting and other changes of phase, and any anharmonicity beyond the modes' shift with strain."], "values": {"linear thermal expansion": 9.3}, "minus_measured": {"linear thermal expansion": 1.12}, "vCPU_hours": 0.033, "longest_run": "The learned potential PET-OMat, relaxation, and quasi-harmonic phonons in supercells (2-atom unit cell): 24 s on 4 vCPUs (AMD EPYC)"}], "GGAs": [{"method": "PBEsol, quasi-harmonic to first order, at 300 K, on the crystal relaxed again in that", "program": "The DFT code; the learned potential PET-OMAD; the learned potential PET-MAD; the learned potential PET-OMat", "relaxed_again_from": "r²SCAN", "calculation": "quasi-harmonic phonons", "qualified_as": {"linear thermal expansion": "a mean over directions"}, "notes": ["Learned potentials only chose its wavevectors and screened its stability."], "values": {"linear thermal expansion": 7.6}, "minus_measured": {"linear thermal expansion": -0.58}, "vCPU_hours": 0.57, "longest_run": "PBEsol single point (12 atoms, 180 k-points): 49 s on 4 vCPUs (Intel Xeon)"}]}, "without_a_value": [{"methods": ["quasi-harmonic phonons (functional: r2SCAN), on r²SCAN"], "why": "It ran, and gave no value of this that we count. Its report says: The expansion isn't settled, since near the volume that zero-point motion gives the crystal there is an imaginary mode of 25i cm⁻¹ at H."}]}